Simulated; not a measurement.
{"formula": "HfCo", "space_group": "Pm-3m", "property": "cell", "units": {"volume": "Å³ per atom", "a": "Å"}, "notes": ["The measured volume is a single paper's, mostly at room temperature, and other papers' can differ from it by 1 or 2%.", "A calculated cell leaves out zero-point and thermal expansion, unless its method names them.", "The starting structure is a measured one from the Crystallography Open Database, with 2 atoms in the primitive cell.", "Each ground state has the lowest of a few collinear magnetic orders, which needn't be the real crystal's.", "A method without structure_from relaxed the crystal itself. Its time sums all of its runs on this crystal, with any search of magnetic orders. A method with structure_from starts from that ground state, whose runs its time leaves out, and so does one with relaxed_again_from, which then relaxes the crystal by its own method. Runs on elements and free atoms, which many crystals share, are mostly left out too. Machines differ, so like runs' times can differ severalfold. K-points are counted before symmetry."], "measured": [{"quantity": "volume", "value": 15.84, "conditions": "at an unlisted temperature", "source": "Journal of the Less-Common Metals 64, 277, 1979; COD 1525530"}, {"quantity": "a", "value": 3.164, "conditions": "at an unlisted temperature", "source": "Journal of the Less-Common Metals 64, 277, 1979; COD 1525530"}], "calculated": {"learned potentials": [{"method": "MACE-MPA-0 (a learned potential that was trained on PBE), at its own relaxed structure and not DFT's", "program": "UPET 0.3.1; MACE 0.3.16; ASE 3.30", "calculation": "a look by learned potentials", "values": {"volume": 15.59}, "minus_measured": {"volume": -0.25}, "vCPU_hours": 0.29, "longest_run": "The learned potentials MACE-MPA-0, PET-MAD, PET-OMat and PET-OMATPES, relaxation in each (34 atoms): 34 s on 4 vCPUs (AMD EPYC)", "time_is_shared_with": ["PET-OMATPES", "PET-OMat"]}, {"method": "PET-OMat (a learned potential that was trained on PBE), at its own relaxed structure and not DFT's", "program": "UPET 0.3.1; MACE 0.3.16; ASE 3.30", "calculation": "a look by learned potentials", "values": {"volume": 15.75}, "minus_measured": {"volume": -0.09}, "vCPU_hours": 0.29, "longest_run": "The learned potentials MACE-MPA-0, PET-MAD, PET-OMat and PET-OMATPES, relaxation in each (34 atoms): 34 s on 4 vCPUs (AMD EPYC)", "time_is_shared_with": ["PET-OMATPES", "MACE-MPA-0"]}, {"method": "PET-OMATPES (a learned potential that was trained on r²SCAN), at its own relaxed structure and not DFT's", "program": "UPET 0.3.1; MACE 0.3.16; ASE 3.30", "calculation": "a look by learned potentials", "values": {"volume": 15.81}, "minus_measured": {"volume": -0.03}, "vCPU_hours": 0.29, "longest_run": "The learned potentials MACE-MPA-0, PET-MAD, PET-OMat and PET-OMATPES, relaxation in each (34 atoms): 34 s on 4 vCPUs (AMD EPYC)", "time_is_shared_with": ["PET-OMat", "MACE-MPA-0"]}], "the local density approximation": [{"method": "LDA", "program": "our DFT code", "values": {"volume": 14.55, "a": 3.076}, "minus_measured": {"volume": -1.29, "a": -0.088}, "volume_above_measured_percent": -8.1, "magnetic_order": "none", "vCPU_hours": 0.072, "longest_run": "Our DFT code, LDA single point (4 atoms, 1,024 k-points, spin-polarised, light settings): 14 s on 4 vCPUs (AMD EPYC)"}], "GGAs": [{"method": "AM05", "program": "VASP 6.6.1", "values": {"volume": 14.96, "a": 3.104}, "minus_measured": {"volume": -0.88, "a": -0.06}, "volume_above_measured_percent": -5.6, "magnetic_order": "none"}, {"method": "BLYP", "program": "our DFT code", "values": {"volume": 16.42, "a": 3.202}, "minus_measured": {"volume": 0.58, "a": 0.038}, "volume_above_measured_percent": 3.7, "magnetic_order": "ferromagnetic", "vCPU_hours": 0.13, "longest_run": "Our DFT code, BLYP relaxation (4 atoms, 3,456 k-points, spin-polarised, 4 steps): 25 s on 4 vCPUs (AMD EPYC)"}, {"method": "PBE", "program": "VASP 6.6.1", "values": {"volume": 15.76, "a": 3.159}, "minus_measured": {"volume": -0.08, "a": -0.005}, "volume_above_measured_percent": -0.5, "magnetic_order": "antiferromagnetic, undecided"}, {"method": "PBE", "program": "our DFT code", "values": {"volume": 15.91, "a": 3.169}, "minus_measured": {"volume": 0.07, "a": 0.005}, "volume_above_measured_percent": 0.4, "magnetic_order": "ferromagnetic, undecided", "vCPU_hours": 0.76, "longest_run": "Our DFT code, PBE relaxation (8 atoms, 288 k-points, spin-polarised, 7 steps): 2.3 min on 4 vCPUs (Intel Xeon)"}, {"method": "PBEsol", "program": "our DFT code", "values": {"volume": 15.11, "a": 3.115}, "minus_measured": {"volume": -0.73, "a": -0.049}, "volume_above_measured_percent": -4.6, "magnetic_order": "ferromagnetic, undecided", "vCPU_hours": 1.0, "longest_run": "Our DFT code, PBEsol single point (8 atoms, 512 k-points, spin-polarised, light settings): 2.7 min on 4 vCPUs (Intel Xeon)"}, {"method": "PBEsol", "program": "VASP 6.6.1", "values": {"volume": 15.02, "a": 3.109}, "minus_measured": {"volume": -0.82, "a": -0.055}, "volume_above_measured_percent": -5.2, "magnetic_order": "ferromagnetic, undecided"}, {"method": "revPBE", "program": "our DFT code", "values": {"volume": 16.23, "a": 3.19}, "minus_measured": {"volume": 0.39, "a": 0.026}, "volume_above_measured_percent": 2.5, "magnetic_order": "ferromagnetic", "vCPU_hours": 0.35, "longest_run": "Our DFT code, revPBE relaxation (8 atoms, 256 k-points, spin-polarised, 8 steps): 65 s on 4 vCPUs (AMD EPYC)"}, {"method": "RPBE", "program": "our DFT code", "values": {"volume": 16.36, "a": 3.198}, "minus_measured": {"volume": 0.52, "a": 0.034}, "volume_above_measured_percent": 3.3, "magnetic_order": "ferromagnetic", "vCPU_hours": 0.44, "longest_run": "Our DFT code, RPBE relaxation (8 atoms, 256 k-points, spin-polarised, 7 steps): 60 s on 4 vCPUs (AMD EPYC)"}], "GGAs with dispersion forces": [{"method": "BEEF-vdW", "program": "VASP 6.6.1", "values": {"volume": 15.97, "a": 3.173}, "minus_measured": {"volume": 0.13, "a": 0.009}, "volume_above_measured_percent": 0.8, "magnetic_order": "ferromagnetic"}, {"method": "optB86b-vdW", "program": "VASP 6.6.1", "values": {"volume": 15.22, "a": 3.122}, "minus_measured": {"volume": -0.62, "a": -0.042}, "volume_above_measured_percent": -3.9, "magnetic_order": "none"}, {"method": "PBE+D3", "program": "our DFT code", "values": {"volume": 15.39, "a": 3.134}, "minus_measured": {"volume": -0.45, "a": -0.03}, "volume_above_measured_percent": -2.8, "magnetic_order": "antiferromagnetic, undecided", "vCPU_hours": 1.0, "longest_run": "Our DFT code, PBE+D3 relaxation (8 atoms, 1,728 k-points, spin-polarised, 4 steps): 2.0 min on 16 vCPUs (Intel Xeon)"}, {"method": "rev-vdW-DF2", "program": "VASP 6.6.1", "values": {"volume": 15.25, "a": 3.124}, "minus_measured": {"volume": -0.59, "a": -0.04}, "volume_above_measured_percent": -3.7, "magnetic_order": "none"}, {"method": "revPBE+D3", "program": "our DFT code", "values": {"volume": 15.32, "a": 3.129}, "minus_measured": {"volume": -0.52, "a": -0.035}, "volume_above_measured_percent": -3.3, "magnetic_order": "ferromagnetic, undecided", "vCPU_hours": 0.64, "longest_run": "Our DFT code, revPBE+D3 relaxation (8 atoms, 288 k-points, spin-polarised, 6 steps): 1.8 min on 4 vCPUs (AMD EPYC)"}, {"method": "vdW-DF-cx", "program": "VASP 6.6.1", "values": {"volume": 15.07, "a": 3.112}, "minus_measured": {"volume": -0.77, "a": -0.052}, "volume_above_measured_percent": -4.9, "magnetic_order": "ferromagnetic, undecided"}, {"method": "vdW-DF3-opt2", "program": "VASP 6.6.1", "values": {"volume": 15.2, "a": 3.121}, "minus_measured": {"volume": -0.64, "a": -0.043}, "volume_above_measured_percent": -4.0, "magnetic_order": "none"}], "meta-GGAs": [{"method": "LAK", "program": "VASP 6.6.1", "values": {"volume": 16.81, "a": 3.227}, "minus_measured": {"volume": 0.97, "a": 0.063}, "volume_above_measured_percent": 6.1, "magnetic_order": "ferromagnetic"}, {"method": "MS2", "program": "VASP 6.6.1", "notes": ["In our tests on magnetic metals, MS2's runs in VASP on one structure settled in states up to 0.17 eV per atom apart."], "values": {"volume": 15.53, "a": 3.144}, "minus_measured": {"volume": -0.31, "a": -0.02}, "volume_above_measured_percent": -1.9, "magnetic_order": "ferromagnetic"}, {"method": "r²SCAN", "program": "our DFT code", "values": {"volume": 15.91, "a": 3.169}, "minus_measured": {"volume": 0.07, "a": 0.005}, "volume_above_measured_percent": 0.5, "magnetic_order": "ferromagnetic", "vCPU_hours": 1.1, "longest_run": "Our DFT code, r²SCAN relaxation (4 atoms, 3,150 k-points, spin-polarised, 7 steps): 99 s on 16 vCPUs (AMD EPYC)"}, {"method": "r²SCAN", "program": "VASP 6.6.1", "values": {"volume": 15.84, "a": 3.164}, "minus_measured": {"volume": 0.0, "a": 0.0}, "volume_above_measured_percent": 0.0, "magnetic_order": "ferromagnetic"}, {"method": "r²SCAN", "program": "ABINIT 10.8.3", "values": {"volume": 15.9, "a": 3.168}, "minus_measured": {"volume": 0.06, "a": 0.004}, "volume_above_measured_percent": 0.4, "magnetic_order": "ferromagnetic"}, {"method": "r²SCAN+D3", "program": "our DFT code", "values": {"volume": 15.69, "a": 3.154}, "minus_measured": {"volume": -0.15, "a": -0.01}, "volume_above_measured_percent": -0.9, "magnetic_order": "ferromagnetic", "vCPU_hours": 0.85, "longest_run": "Our DFT code, r²SCAN+D3 relaxation (4 atoms, 3,388 k-points, spin-polarised, 7 steps): 80 s on 16 vCPUs (AMD EPYC)"}, {"method": "r²SCAN+D4", "program": "our DFT code", "values": {"volume": 15.83, "a": 3.163}, "minus_measured": {"volume": -0.01, "a": -0.001}, "volume_above_measured_percent": -0.1, "magnetic_order": "ferromagnetic", "vCPU_hours": 0.7, "longest_run": "Our DFT code, r²SCAN+D4 relaxation (8 atoms, 288 k-points, spin-polarised, 7 steps): 59 s on 16 vCPUs (AMD EPYC)"}, {"method": "r²SCAN+rVV10", "program": "our DFT code", "values": {"volume": 15.73, "a": 3.157}, "minus_measured": {"volume": -0.11, "a": -0.007}, "volume_above_measured_percent": -0.6, "magnetic_order": "ferromagnetic", "vCPU_hours": 1.6, "longest_run": "Our DFT code, r²SCAN+rVV10 relaxation (4 atoms, 3,388 k-points, spin-polarised, 7 steps): 2.5 min on 16 vCPUs (AMD EPYC)"}], "hybrid functionals": [{"method": "B3LYP", "program": "our DFT code", "values": {"volume": 16.72, "a": 3.222}, "minus_measured": {"volume": 0.88, "a": 0.058}, "volume_above_measured_percent": 5.6, "magnetic_order": "ferromagnetic", "vCPU_hours": 51, "longest_run": "Our DFT code, B3LYP relaxation (8 atoms, 432 k-points, spin-polarised, 8 steps): 62 min on 32 vCPUs (Intel Xeon)"}, {"method": "HSE06", "program": "our DFT code", "values": {"volume": 16.49, "a": 3.207}, "minus_measured": {"volume": 0.65, "a": 0.043}, "volume_above_measured_percent": 4.1, "magnetic_order": "ferromagnetic", "vCPU_hours": 19, "longest_run": "Our DFT code, HSE06 relaxation (8 atoms, 432 k-points, spin-polarised, 6 steps): 19 min on 32 vCPUs (Intel Xeon)"}, {"method": "HSE06+D3", "program": "our DFT code", "values": {"volume": 15.77, "a": 3.159}, "minus_measured": {"volume": -0.07, "a": -0.005}, "volume_above_measured_percent": -0.4, "magnetic_order": "ferromagnetic", "vCPU_hours": 51, "longest_run": "Our DFT code, HSE06+D3 relaxation (8 atoms, 1,024 k-points, spin-polarised, 4 steps): 43 min on 32 vCPUs (AMD EPYC)"}, {"method": "HSEsol", "program": "our DFT code", "values": {"volume": 15.94, "a": 3.171}, "minus_measured": {"volume": 0.1, "a": 0.007}, "volume_above_measured_percent": 0.6, "magnetic_order": "ferromagnetic", "vCPU_hours": 23, "longest_run": "Our DFT code, HSEsol relaxation (8 atoms, 432 k-points, spin-polarised, 6 steps): 26 min on 32 vCPUs (AMD EPYC)"}, {"method": "PBE0", "program": "our DFT code", "values": {"volume": 16.48, "a": 3.207}, "minus_measured": {"volume": 0.64, "a": 0.043}, "volume_above_measured_percent": 4.1, "magnetic_order": "ferromagnetic", "vCPU_hours": 46, "longest_run": "Our DFT code, PBE0 relaxation (8 atoms, 432 k-points, spin-polarised, 7 steps): 51 min on 32 vCPUs (Intel Xeon)"}, {"method": "r²SCAN0", "program": "our DFT code", "values": {"volume": 16.54, "a": 3.21}, "minus_measured": {"volume": 0.7, "a": 0.046}, "volume_above_measured_percent": 4.4, "magnetic_order": "ferromagnetic", "vCPU_hours": 37, "longest_run": "Our DFT code, r²SCAN0 relaxation (8 atoms, 432 k-points, spin-polarised, 7 steps): 30 min on 32 vCPUs (Intel Xeon)"}, {"method": "r²SCANh", "program": "our DFT code", "values": {"volume": 16.2, "a": 3.188}, "minus_measured": {"volume": 0.36, "a": 0.024}, "volume_above_measured_percent": 2.3, "magnetic_order": "ferromagnetic", "vCPU_hours": 23, "longest_run": "Our DFT code, r²SCANh relaxation (8 atoms, 432 k-points, spin-polarised, 7 steps): 23 min on 32 vCPUs (AMD EPYC)"}]}, "without_a_value": [{"methods": ["vdW-DF2 in VASP", "optB88-vdW in VASP", "rVV10 in VASP", "revTPSS in VASP", "r²SCAN-L in VASP", "OFR2 in VASP"], "why": "It gave no result. The electrons settled in another state when the bands were calculated."}, {"methods": ["PBE+U in our DFT code"], "why": "Our set-up doesn't run it: PBE+U's Hubbard U and elements' energies were fitted to oxides, and don't hold in an alloy."}, {"methods": ["SCAN in VASP"], "why": "Our set-up doesn't run it."}]}